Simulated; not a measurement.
{"formula": "Ag", "space_group": "Fm-3m", "property": "Sommerfeld coefficient", "units": {"Sommerfeld coefficient": "mJ/(mol K²)"}, "notes": ["A measured coefficient includes the enhancement of the electrons' mass by phonons and by spin fluctuations.", "The measured volume is a single paper's, mostly at room temperature, and other papers' can differ from it by 1 or 2%.", "A value from a ground state's bands leaves out spin–orbit coupling.", "The starting structure is a measured one from the Crystallography Open Database, with 1 atom in the primitive cell.", "A method without structure_from relaxed the crystal itself. Its time sums all of its runs on this crystal, with any search of magnetic orders. A method with structure_from starts from that ground state, whose runs its time leaves out, and so does one with relaxed_again_from, which then relaxes the crystal by its own method. Runs on elements and free atoms, which many crystals share, are mostly left out too. Machines differ, so like runs' times can differ severalfold. K-points are counted before symmetry."], "measured": [{"quantity": "Sommerfeld coefficient", "value": 0.64, "conditions": "below 3 K, from the heat capacity", "source": "quoted by Borchert et al., Inorganic Chemistry, 2026"}], "calculated": {"the local density approximation": [{"method": "LDA's bands alone, averaged over about 0.1 eV", "program": "our DFT code", "values": {"Sommerfeld coefficient": 0.602}, "minus_measured": {"Sommerfeld coefficient": -0.038}, "volume_above_measured_percent": -6.1, "vCPU_hours": 0.024, "longest_run": "Our DFT code, LDA relaxation (1 atom, 23×23×23 k-mesh, 4 steps): 9 s on 4 vCPUs (AMD EPYC)"}], "GGAs": [{"method": "AM05's bands alone, averaged over about 0.1 eV", "program": "VASP 6.6.1", "values": {"Sommerfeld coefficient": 0.617}, "minus_measured": {"Sommerfeld coefficient": -0.023}, "volume_above_measured_percent": -2.3}, {"method": "BLYP's bands alone, averaged over about 0.1 eV", "program": "our DFT code", "values": {"Sommerfeld coefficient": 0.682}, "minus_measured": {"Sommerfeld coefficient": 0.042}, "volume_above_measured_percent": 13.0, "vCPU_hours": 0.024, "longest_run": "Our DFT code, BLYP relaxation (1 atom, 17×17×17 k-mesh, 8 steps): 7 s on 4 vCPUs (AMD EPYC)"}, {"method": "PBE's bands alone, averaged over about 0.1 eV", "program": "our DFT code", "values": {"Sommerfeld coefficient": 0.649}, "minus_measured": {"Sommerfeld coefficient": 0.009}, "volume_above_measured_percent": 4.7, "vCPU_hours": 0.014, "longest_run": "Our DFT code, PBE relaxation (1 atom, 23×23×23 k-mesh, 4 steps): 5 s on 4 vCPUs (AMD EPYC)"}, {"method": "PBEsol's bands alone, averaged over about 0.1 eV", "program": "our DFT code", "values": {"Sommerfeld coefficient": 0.619}, "minus_measured": {"Sommerfeld coefficient": -0.021}, "volume_above_measured_percent": -2.3, "vCPU_hours": 0.026, "longest_run": "Our DFT code, PBEsol relaxation (1 atom, 23×23×23 k-mesh, 4 steps): 10 s on 4 vCPUs (AMD EPYC)"}, {"method": "revPBE's bands alone, averaged over about 0.1 eV", "program": "our DFT code", "values": {"Sommerfeld coefficient": 0.663}, "minus_measured": {"Sommerfeld coefficient": 0.023}, "volume_above_measured_percent": 8.0, "vCPU_hours": 0.021, "longest_run": "Our DFT code, revPBE relaxation (1 atom, 22×22×22 k-mesh, 4 steps): 7 s on 4 vCPUs (AMD EPYC)"}, {"method": "RPBE's bands alone, averaged over about 0.1 eV", "program": "our DFT code", "values": {"Sommerfeld coefficient": 0.67}, "minus_measured": {"Sommerfeld coefficient": 0.03}, "volume_above_measured_percent": 9.5, "vCPU_hours": 0.022, "longest_run": "Our DFT code, RPBE relaxation (1 atom, 22×22×22 k-mesh, 4 steps): 8 s on 4 vCPUs (AMD EPYC)"}], "GGAs with dispersion forces": [{"method": "BEEF-vdW's bands alone, averaged over about 0.1 eV", "program": "VASP 6.6.1", "values": {"Sommerfeld coefficient": 0.673}, "minus_measured": {"Sommerfeld coefficient": 0.033}, "volume_above_measured_percent": 9.5}, {"method": "optB86b-vdW's bands alone, averaged over about 0.1 eV", "program": "VASP 6.6.1", "values": {"Sommerfeld coefficient": 0.627}, "minus_measured": {"Sommerfeld coefficient": -0.013}, "volume_above_measured_percent": 0.6}, {"method": "optB88-vdW's bands alone, averaged over about 0.1 eV", "program": "VASP 6.6.1", "values": {"Sommerfeld coefficient": 0.638}, "minus_measured": {"Sommerfeld coefficient": -0.002}, "volume_above_measured_percent": 3.6}, {"method": "PBE+D3's bands alone, averaged over about 0.1 eV", "program": "our DFT code", "values": {"Sommerfeld coefficient": 0.624}, "minus_measured": {"Sommerfeld coefficient": -0.016}, "volume_above_measured_percent": -0.9, "vCPU_hours": 0.014, "longest_run": "Our DFT code, PBE+D3 relaxation (1 atom, 23×23×23 k-mesh, 4 steps): 4 s on 4 vCPUs (AMD EPYC)"}, {"method": "rev-vdW-DF2's bands alone, averaged over about 0.1 eV", "program": "VASP 6.6.1", "values": {"Sommerfeld coefficient": 0.629}, "minus_measured": {"Sommerfeld coefficient": -0.011}, "volume_above_measured_percent": 1.3}, {"method": "revPBE+D3's bands alone, averaged over about 0.1 eV", "program": "our DFT code", "values": {"Sommerfeld coefficient": 0.612}, "minus_measured": {"Sommerfeld coefficient": -0.028}, "volume_above_measured_percent": -3.1, "vCPU_hours": 0.022, "longest_run": "Our DFT code, revPBE+D3 relaxation (1 atom, 23×23×23 k-mesh, 4 steps): 8 s on 4 vCPUs (AMD EPYC)"}, {"method": "rVV10's bands alone, averaged over about 0.1 eV", "program": "VASP 6.6.1", "values": {"Sommerfeld coefficient": 0.653}, "minus_measured": {"Sommerfeld coefficient": 0.013}, "volume_above_measured_percent": 6.3}, {"method": "vdW-DF-cx's bands alone, averaged over about 0.1 eV", "program": "VASP 6.6.1", "values": {"Sommerfeld coefficient": 0.618}, "minus_measured": {"Sommerfeld coefficient": -0.022}, "volume_above_measured_percent": -1.6}, {"method": "vdW-DF2's bands alone, averaged over about 0.1 eV", "program": "VASP 6.6.1", "values": {"Sommerfeld coefficient": 0.675}, "minus_measured": {"Sommerfeld coefficient": 0.035}, "volume_above_measured_percent": 18.4}, {"method": "vdW-DF3-opt2's bands alone, averaged over about 0.1 eV", "program": "VASP 6.6.1", "values": {"Sommerfeld coefficient": 0.627}, "minus_measured": {"Sommerfeld coefficient": -0.013}, "volume_above_measured_percent": 0.7}], "meta-GGAs": [{"method": "LAK's bands alone, averaged over about 0.1 eV", "program": "VASP 6.6.1", "values": {"Sommerfeld coefficient": 0.646}, "minus_measured": {"Sommerfeld coefficient": 0.006}, "volume_above_measured_percent": 13.4}, {"method": "MS2's bands alone, averaged over about 0.1 eV", "program": "VASP 6.6.1", "values": {"Sommerfeld coefficient": 0.614}, "minus_measured": {"Sommerfeld coefficient": -0.026}, "volume_above_measured_percent": -1.9}, {"method": "OFR2's bands alone, averaged over about 0.1 eV", "program": "VASP 6.6.1", "values": {"Sommerfeld coefficient": 0.618}, "minus_measured": {"Sommerfeld coefficient": -0.022}, "volume_above_measured_percent": -1.4}, {"method": "revTPSS's bands alone, averaged over about 0.1 eV", "program": "VASP 6.6.1", "values": {"Sommerfeld coefficient": 0.613}, "minus_measured": {"Sommerfeld coefficient": -0.027}, "volume_above_measured_percent": -2.6}, {"method": "r²SCAN's bands alone, averaged over about 0.1 eV", "program": "our DFT code", "values": {"Sommerfeld coefficient": 0.61}, "minus_measured": {"Sommerfeld coefficient": -0.03}, "volume_above_measured_percent": 1.4, "vCPU_hours": 0.021, "longest_run": "Our DFT code, r²SCAN relaxation (1 atom, 17×17×17 k-mesh, 4 steps): 6 s on 4 vCPUs (Intel Xeon)"}, {"method": "r²SCAN's bands alone, averaged over about 0.1 eV", "program": "VASP 6.6.1", "values": {"Sommerfeld coefficient": 0.604}, "minus_measured": {"Sommerfeld coefficient": -0.036}, "volume_above_measured_percent": 1.5}, {"method": "r²SCAN+D3's bands alone, averaged over about 0.1 eV", "program": "our DFT code", "values": {"Sommerfeld coefficient": 0.598}, "minus_measured": {"Sommerfeld coefficient": -0.042}, "volume_above_measured_percent": -1.1, "vCPU_hours": 0.037, "longest_run": "Our DFT code, r²SCAN+D3 relaxation (1 atom, 23×23×23 k-mesh, 4 steps): 14 s on 4 vCPUs (AMD EPYC)"}, {"method": "r²SCAN+D4's bands alone, averaged over about 0.1 eV", "program": "our DFT code", "values": {"Sommerfeld coefficient": 0.603}, "minus_measured": {"Sommerfeld coefficient": -0.037}, "volume_above_measured_percent": -0.1, "vCPU_hours": 0.034, "longest_run": "Our DFT code, r²SCAN+D4 relaxation (1 atom, 23×23×23 k-mesh, 4 steps): 14 s on 4 vCPUs (AMD EPYC)"}, {"method": "r²SCAN+rVV10's bands alone, averaged over about 0.1 eV", "program": "our DFT code", "values": {"Sommerfeld coefficient": 0.6}, "minus_measured": {"Sommerfeld coefficient": -0.04}, "volume_above_measured_percent": -0.7, "vCPU_hours": 0.04, "longest_run": "Our DFT code, r²SCAN+rVV10 relaxation (1 atom, 23×23×23 k-mesh, 4 steps): 15 s on 4 vCPUs (AMD EPYC)"}, {"method": "SCAN's bands alone, averaged over about 0.1 eV", "program": "VASP 6.6.1", "values": {"Sommerfeld coefficient": 0.6}, "minus_measured": {"Sommerfeld coefficient": -0.04}, "volume_above_measured_percent": -0.1}]}}